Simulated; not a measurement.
{"formula": "Sm", "space_group": "R-3m", "property": "cell", "units": {"volume": "Å³ per atom", "a": "Å", "c": "Å"}, "notes": ["The measured volume is a single paper's, mostly at room temperature, and other papers' can differ from it by 1 or 2%.", "A calculated cell leaves out zero-point and thermal expansion, unless its method names them.", "The starting structure is a measured one from the Crystallography Open Database, with 3 atoms in the primitive cell.", "Our PAW files hold the 4f electrons of Sm in the core, as those of a trivalent ion, so its 4f moments and levels are left out unless a method treats that shell by name.", "Each ground state has the lowest of a few collinear magnetic orders, which needn't be the real crystal's.", "A method without structure_from relaxed the crystal itself. Its time sums all of its runs on this crystal, with any search of magnetic orders. A method with structure_from starts from that ground state, whose runs its time leaves out, and so does one with relaxed_again_from, which then relaxes the crystal by its own method. Runs on elements and free atoms, which many crystals share, are mostly left out too. Machines differ, so like runs' times can differ severalfold. K-points are counted before symmetry."], "measured": [{"quantity": "volume", "value": 33.12, "conditions": "at an unlisted temperature", "source": "Daane et al., Acta Crystallographica, 1954; COD 9014498"}, {"quantity": "a", "value": 3.621, "conditions": "at an unlisted temperature", "source": "Daane et al., Acta Crystallographica, 1954; COD 9014498"}, {"quantity": "c", "value": 26.249, "conditions": "at an unlisted temperature", "source": "Daane et al., Acta Crystallographica, 1954; COD 9014498"}], "calculated": {"the local density approximation": [{"method": "LDA", "program": "our DFT code", "values": {"volume": 30.29, "a": 3.521, "c": 25.386}, "minus_measured": {"volume": -2.83, "a": -0.1, "c": -0.863}, "volume_above_measured_percent": -8.6, "magnetic_order": "none", "vCPU_hours": 0.14, "longest_run": "Our DFT code, LDA relaxation (3 atoms, 512 k-points, 4 steps): 24 s on 4 vCPUs (Intel Xeon)"}], "GGAs": [{"method": "AM05", "program": "VASP 6.6.1", "values": {"volume": 32.26, "a": 3.595, "c": 25.94}, "minus_measured": {"volume": -0.86, "a": -0.026, "c": -0.309}, "volume_above_measured_percent": -2.6, "magnetic_order": "none"}, {"method": "BLYP", "program": "our DFT code", "values": {"volume": 35.38, "a": 3.709, "c": 26.723}, "minus_measured": {"volume": 2.26, "a": 0.088, "c": 0.474}, "volume_above_measured_percent": 6.8, "magnetic_order": "none", "vCPU_hours": 0.14, "longest_run": "Our DFT code, BLYP single point (3 atoms, 432 k-points, spin-polarised, light settings): 16 s on 4 vCPUs (Intel Xeon)"}, {"method": "PBE", "program": "our DFT code", "values": {"volume": 33.95, "a": 3.659, "c": 26.352}, "minus_measured": {"volume": 0.83, "a": 0.038, "c": 0.103}, "volume_above_measured_percent": 2.5, "magnetic_order": "none", "vCPU_hours": 0.13, "longest_run": "Our DFT code, PBE single point (6 atoms, 196 k-points, spin-polarised, light settings): 18 s on 4 vCPUs (Intel Xeon)"}, {"method": "PBEsol", "program": "our DFT code", "values": {"volume": 31.84, "a": 3.581, "c": 25.798}, "minus_measured": {"volume": -1.28, "a": -0.04, "c": -0.451}, "volume_above_measured_percent": -3.9, "magnetic_order": "none", "vCPU_hours": 0.14, "longest_run": "Our DFT code, PBEsol single point (6 atoms, 216 k-points, spin-polarised, light settings): 27 s on 4 vCPUs (Intel Xeon)"}, {"method": "revPBE", "program": "our DFT code", "values": {"volume": 35.07, "a": 3.699, "c": 26.633}, "minus_measured": {"volume": 1.95, "a": 0.078, "c": 0.384}, "volume_above_measured_percent": 5.9, "magnetic_order": "none", "vCPU_hours": 0.17, "longest_run": "Our DFT code, revPBE relaxation (3 atoms, 432 k-points, 6 steps): 27 s on 4 vCPUs (Intel Xeon)"}, {"method": "RPBE", "program": "our DFT code", "values": {"volume": 35.51, "a": 3.715, "c": 26.741}, "minus_measured": {"volume": 2.39, "a": 0.094, "c": 0.492}, "volume_above_measured_percent": 7.2, "magnetic_order": "none", "vCPU_hours": 0.24, "longest_run": "Our DFT code, RPBE single point (3 atoms, 432 k-points, spin-polarised, light settings): 31 s on 4 vCPUs (Intel Xeon)"}], "GGAs with dispersion forces": [{"method": "BEEF-vdW", "program": "VASP 6.6.1", "values": {"volume": 34.05, "a": 3.661, "c": 26.408}, "minus_measured": {"volume": 0.93, "a": 0.04, "c": 0.159}, "volume_above_measured_percent": 2.8, "magnetic_order": "none"}, {"method": "optB86b-vdW", "program": "VASP 6.6.1", "values": {"volume": 32.38, "a": 3.599, "c": 25.975}, "minus_measured": {"volume": -0.74, "a": -0.022, "c": -0.274}, "volume_above_measured_percent": -2.2, "magnetic_order": "none"}, {"method": "optB88-vdW", "program": "VASP 6.6.1", "values": {"volume": 32.84, "a": 3.616, "c": 26.1}, "minus_measured": {"volume": -0.28, "a": -0.005, "c": -0.149}, "volume_above_measured_percent": -0.8, "magnetic_order": "none"}, {"method": "PBE+D3", "program": "our DFT code", "values": {"volume": 32.25, "a": 3.597, "c": 25.912}, "minus_measured": {"volume": -0.87, "a": -0.024, "c": -0.337}, "volume_above_measured_percent": -2.6, "magnetic_order": "none", "vCPU_hours": 0.12, "longest_run": "Our DFT code, PBE+D3 single point (6 atoms, 216 k-points, spin-polarised, light settings): 28 s on 4 vCPUs (Intel Xeon)"}, {"method": "rev-vdW-DF2", "program": "VASP 6.6.1", "values": {"volume": 32.49, "a": 3.603, "c": 26.007}, "minus_measured": {"volume": -0.63, "a": -0.018, "c": -0.242}, "volume_above_measured_percent": -1.9, "magnetic_order": "none"}, {"method": "revPBE+D3", "program": "our DFT code", "values": {"volume": 32.06, "a": 3.589, "c": 25.857}, "minus_measured": {"volume": -1.06, "a": -0.032, "c": -0.392}, "volume_above_measured_percent": -3.2, "magnetic_order": "none", "vCPU_hours": 0.092, "longest_run": "Our DFT code, revPBE+D3 single point (6 atoms, 216 k-points, spin-polarised, light settings): 12 s on 4 vCPUs (AMD EPYC)"}, {"method": "rVV10", "program": "VASP 6.6.1", "values": {"volume": 34.04, "a": 3.659, "c": 26.423}, "minus_measured": {"volume": 0.92, "a": 0.038, "c": 0.174}, "volume_above_measured_percent": 2.8, "magnetic_order": "none"}, {"method": "vdW-DF-cx", "program": "VASP 6.6.1", "values": {"volume": 31.83, "a": 3.581, "c": 25.799}, "minus_measured": {"volume": -1.29, "a": -0.04, "c": -0.45}, "volume_above_measured_percent": -3.9, "magnetic_order": "none"}, {"method": "vdW-DF2", "program": "VASP 6.6.1", "values": {"volume": 35.82, "a": 3.723, "c": 26.864}, "minus_measured": {"volume": 2.7, "a": 0.102, "c": 0.615}, "volume_above_measured_percent": 8.2, "magnetic_order": "none"}, {"method": "vdW-DF3-opt2", "program": "VASP 6.6.1", "values": {"volume": 32.24, "a": 3.594, "c": 25.943}, "minus_measured": {"volume": -0.88, "a": -0.027, "c": -0.306}, "volume_above_measured_percent": -2.6, "magnetic_order": "none"}], "meta-GGAs": [{"method": "LAK", "program": "VASP 6.6.1", "values": {"volume": 37.08, "a": 3.77, "c": 27.114}, "minus_measured": {"volume": 3.96, "a": 0.149, "c": 0.865}, "volume_above_measured_percent": 12.0, "magnetic_order": "antiferromagnetic"}, {"method": "MS2", "program": "VASP 6.6.1", "values": {"volume": 32.0, "a": 3.587, "c": 25.853}, "minus_measured": {"volume": -1.12, "a": -0.034, "c": -0.396}, "volume_above_measured_percent": -3.4, "magnetic_order": "none"}, {"method": "OFR2", "program": "VASP 6.6.1", "values": {"volume": 32.96, "a": 3.625, "c": 26.069}, "minus_measured": {"volume": -0.16, "a": 0.004, "c": -0.18}, "volume_above_measured_percent": -0.5, "magnetic_order": "none"}, {"method": "revTPSS", "program": "VASP 6.6.1", "values": {"volume": 32.47, "a": 3.603, "c": 25.992}, "minus_measured": {"volume": -0.65, "a": -0.018, "c": -0.257}, "volume_above_measured_percent": -2.0, "magnetic_order": "none"}, {"method": "r²SCAN", "program": "our DFT code", "values": {"volume": 34.46, "a": 3.68, "c": 26.449}, "minus_measured": {"volume": 1.34, "a": 0.059, "c": 0.2}, "volume_above_measured_percent": 4.1, "magnetic_order": "antiferromagnetic", "vCPU_hours": 0.72, "longest_run": "Our DFT code, r²SCAN relaxation (3 atoms, 432 k-points, spin-polarised, 5 steps): 68 s on 4 vCPUs (Intel Xeon)"}, {"method": "r²SCAN", "program": "VASP 6.6.1", "values": {"volume": 34.51, "a": 3.681, "c": 26.466}, "minus_measured": {"volume": 1.39, "a": 0.06, "c": 0.217}, "volume_above_measured_percent": 4.2, "magnetic_order": "antiferromagnetic"}, {"method": "r²SCAN+D3", "program": "our DFT code", "values": {"volume": 33.6, "a": 3.649, "c": 26.221}, "minus_measured": {"volume": 0.48, "a": 0.028, "c": -0.028}, "volume_above_measured_percent": 1.4, "magnetic_order": "antiferromagnetic", "vCPU_hours": 1.4, "longest_run": "Our DFT code, r²SCAN+D3 relaxation (3 atoms, 2,700 k-points, spin-polarised, 5 steps): 2.7 min on 16 vCPUs (Intel Xeon)"}, {"method": "r²SCAN+D4", "program": "our DFT code", "values": {"volume": 34.13, "a": 3.668, "c": 26.363}, "minus_measured": {"volume": 1.01, "a": 0.047, "c": 0.114}, "volume_above_measured_percent": 3.0, "magnetic_order": "antiferromagnetic", "vCPU_hours": 0.92, "longest_run": "Our DFT code, r²SCAN+D4 relaxation (3 atoms, 432 k-points, spin-polarised, 4 steps): 69 s on 4 vCPUs (Intel Xeon)"}, {"method": "r²SCAN+rVV10", "program": "our DFT code", "values": {"volume": 33.65, "a": 3.651, "c": 26.235}, "minus_measured": {"volume": 0.53, "a": 0.03, "c": -0.014}, "volume_above_measured_percent": 1.6, "magnetic_order": "antiferromagnetic", "vCPU_hours": 0.66, "longest_run": "Our DFT code, r²SCAN+rVV10 relaxation (3 atoms, 2,700 k-points, spin-polarised, 4 steps): 32 s on 16 vCPUs (AMD EPYC)"}, {"method": "SCAN", "program": "VASP 6.6.1", "values": {"volume": 32.96, "a": 3.625, "c": 26.06}, "minus_measured": {"volume": -0.16, "a": 0.004, "c": -0.189}, "volume_above_measured_percent": -0.5, "magnetic_order": "none"}], "hybrid functionals": [{"method": "B3LYP", "program": "our DFT code", "values": {"volume": 35.43, "a": 3.719, "c": 26.628}, "minus_measured": {"volume": 2.31, "a": 0.098, "c": 0.379}, "volume_above_measured_percent": 7.0, "magnetic_order": "none", "vCPU_hours": 4.0, "longest_run": "Our DFT code, B3LYP single point (3 atoms, 432 k-points, spin-polarised): 5.2 min on 16 vCPUs (Intel Xeon)"}, {"method": "HSE06", "program": "our DFT code", "values": {"volume": 35.25, "a": 3.709, "c": 26.637}, "minus_measured": {"volume": 2.13, "a": 0.088, "c": 0.388}, "volume_above_measured_percent": 6.4, "magnetic_order": "antiferromagnetic", "vCPU_hours": 5.6, "longest_run": "Our DFT code, HSE06 relaxation (3 atoms, 432 k-points, spin-polarised, 3 steps): 10 min on 16 vCPUs (AMD EPYC)"}, {"method": "HSE06+D3", "program": "our DFT code", "values": {"volume": 32.06, "a": 3.593, "c": 25.802}, "minus_measured": {"volume": -1.06, "a": -0.028, "c": -0.447}, "volume_above_measured_percent": -3.2, "magnetic_order": "antiferromagnetic", "vCPU_hours": 7.9, "longest_run": "Our DFT code, HSE06+D3 single point (3 atoms, 432 k-points, spin-polarised): 11 min on 16 vCPUs (Intel Xeon)"}, {"method": "HSEsol", "program": "our DFT code", "values": {"volume": 33.21, "a": 3.637, "c": 26.09}, "minus_measured": {"volume": 0.09, "a": 0.016, "c": -0.159}, "volume_above_measured_percent": 0.3, "magnetic_order": "antiferromagnetic, too faint to trust", "vCPU_hours": 8.3, "longest_run": "Our DFT code, HSEsol relaxation (3 atoms, 432 k-points, spin-polarised, 4 steps): 18 min on 16 vCPUs (Intel Xeon)"}, {"method": "PBE0", "program": "our DFT code", "values": {"volume": 35.54, "a": 3.716, "c": 26.742}, "minus_measured": {"volume": 2.42, "a": 0.095, "c": 0.493}, "volume_above_measured_percent": 7.3, "magnetic_order": "ferrimagnetic", "vCPU_hours": 8.0, "longest_run": "Our DFT code, PBE0 single point (3 atoms, 432 k-points, spin-polarised): 13 min on 16 vCPUs (AMD EPYC)"}, {"method": "r²SCAN0", "program": "our DFT code", "values": {"volume": 35.92, "a": 3.729, "c": 26.845}, "minus_measured": {"volume": 2.8, "a": 0.108, "c": 0.596}, "volume_above_measured_percent": 8.5, "magnetic_order": "ferrimagnetic", "vCPU_hours": 11, "longest_run": "Our DFT code, r²SCAN0 relaxation (3 atoms, 432 k-points, spin-polarised, 4 steps): 21 min on 16 vCPUs (Intel Xeon)"}, {"method": "r²SCANh", "program": "our DFT code", "values": {"volume": 35.23, "a": 3.705, "c": 26.672}, "minus_measured": {"volume": 2.11, "a": 0.084, "c": 0.423}, "volume_above_measured_percent": 6.4, "magnetic_order": "antiferromagnetic", "vCPU_hours": 4.9, "longest_run": "Our DFT code, r²SCANh relaxation (3 atoms, 432 k-points, spin-polarised, 4 steps): 10 min on 16 vCPUs (AMD EPYC)"}]}}